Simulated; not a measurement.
{"formula": "GdRh2Si2", "space_group": "I4/mmm", "property": "magnetic order and moments", "units": {}, "notes": ["A real order can be non-collinear, or repeat over a longer distance than any of the few arrangements that are calculated.", "A calculated order is given here only by its sort, so an antiferromagnetic one may have another pattern than the measured one.", "The starting structure is a calculated one from the Materials Project, with 5 atoms in the primitive cell.", "Each ground state has the lowest of a few collinear magnetic orders, which needn't be the real crystal's.", "A method without structure_from relaxed the crystal itself. Its time sums all of its runs on this crystal, with any search of magnetic orders. A method with structure_from starts from that ground state, whose runs its time leaves out, and so does one with relaxed_again_from, which then relaxes the crystal by its own method. Runs on elements and free atoms, which many crystals share, are mostly left out too. Machines differ, so like runs' times can differ severalfold. K-points are counted before symmetry."], "measured": [{"quantity": "magnetic order of Gd", "value": "antiferromagnetic", "conditions": "of the Gd moments, in ferromagnetic planes stacked antiferromagnetically along c, by resonant x-ray scattering, on a single crystal, at low temperature", "source": "Kliemt et al., arXiv:1703.04114, 2017"}], "calculated": {"the local density approximation": [{"method": "LDA, among collinear orders", "program": "our DFT code", "values": {"magnetic order of Gd": "antiferromagnetic"}, "vCPU_hours": 0.26, "longest_run": "Our DFT code, LDA single point with band energies (10 atoms, 600 k-points, bands at 149 k-points, spin-polarised): 22 s on 16 vCPUs (AMD EPYC)"}], "GGAs": [{"method": "AM05, among collinear orders", "program": "VASP 6.6.1", "values": {"magnetic order of Gd": "antiferromagnetic"}}, {"method": "BLYP, among collinear orders", "program": "our DFT code", "values": {"magnetic order of Gd": "antiferromagnetic"}, "vCPU_hours": 0.19, "longest_run": "Our DFT code, BLYP single point with band energies (10 atoms, 486 k-points, bands at 126 k-points, spin-polarised): 25 s on 16 vCPUs (Intel Xeon)"}, {"method": "PBE, among collinear orders", "program": "our DFT code", "values": {"magnetic order of Gd": "antiferromagnetic"}, "vCPU_hours": 0.19, "longest_run": "Our DFT code, PBE single point with band energies (10 atoms, 576 k-points, bands at 148 k-points, spin-polarised): 22 s on 16 vCPUs (Intel Xeon)"}, {"method": "PBEsol, among collinear orders", "program": "our DFT code", "values": {"magnetic order of Gd": "antiferromagnetic"}, "vCPU_hours": 0.23, "longest_run": "Our DFT code, PBEsol single point with band energies (10 atoms, 576 k-points, bands at 148 k-points, spin-polarised): 28 s on 16 vCPUs (Intel Xeon)"}, {"method": "revPBE, among collinear orders", "program": "our DFT code", "values": {"magnetic order of Gd": "antiferromagnetic"}, "vCPU_hours": 0.23, "longest_run": "Our DFT code, revPBE single point (10 atoms, 288 k-points, spin-polarised, light settings): 24 s on 4 vCPUs (AMD EPYC)"}, {"method": "RPBE, among collinear orders", "program": "our DFT code", "values": {"magnetic order of Gd": "antiferromagnetic"}, "vCPU_hours": 0.21, "longest_run": "Our DFT code, RPBE single point with band energies (10 atoms, 576 k-points, bands at 148 k-points, spin-polarised): 23 s on 16 vCPUs (AMD EPYC)"}], "GGAs with dispersion forces": [{"method": "BEEF-vdW, among collinear orders", "program": "VASP 6.6.1", "values": {"magnetic order of Gd": "antiferromagnetic"}}, {"method": "optB86b-vdW, among collinear orders", "program": "VASP 6.6.1", "values": {"magnetic order of Gd": "antiferromagnetic"}}, {"method": "optB88-vdW, among collinear orders", "program": "VASP 6.6.1", "values": {"magnetic order of Gd": "antiferromagnetic"}}, {"method": "PBE+D3, among collinear orders", "program": "our DFT code", "values": {"magnetic order of Gd": "antiferromagnetic"}, "vCPU_hours": 0.16, "longest_run": "Our DFT code, PBE+D3 single point with band energies (10 atoms, 576 k-points, bands at 148 k-points, spin-polarised): 15 s on 16 vCPUs (AMD EPYC)"}, {"method": "rev-vdW-DF2, among collinear orders", "program": "VASP 6.6.1", "values": {"magnetic order of Gd": "antiferromagnetic"}}, {"method": "revPBE+D3, among collinear orders", "program": "our DFT code", "values": {"magnetic order of Gd": "antiferromagnetic"}, "vCPU_hours": 0.31, "longest_run": "Our DFT code, revPBE+D3 single point with band energies (10 atoms, 576 k-points, bands at 148 k-points, spin-polarised): 25 s on 16 vCPUs (AMD EPYC)"}, {"method": "rVV10, among collinear orders", "program": "VASP 6.6.1", "values": {"magnetic order of Gd": "antiferromagnetic"}}, {"method": "vdW-DF-cx, among collinear orders", "program": "VASP 6.6.1", "values": {"magnetic order of Gd": "antiferromagnetic"}}, {"method": "vdW-DF2, among collinear orders", "program": "VASP 6.6.1", "values": {"magnetic order of Gd": "antiferromagnetic"}}, {"method": "vdW-DF3-opt2, among collinear orders", "program": "VASP 6.6.1", "values": {"magnetic order of Gd": "antiferromagnetic"}}], "meta-GGAs": [{"method": "LAK, among collinear orders", "program": "VASP 6.6.1", "values": {"magnetic order of Gd": "antiferromagnetic"}}, {"method": "r²SCAN+D3, among collinear orders", "program": "our DFT code", "values": {"magnetic order of Gd": "antiferromagnetic"}, "vCPU_hours": 0.47, "longest_run": "Our DFT code, r²SCAN+D3 single point (10 atoms, 576 k-points, spin-polarised): 36 s on 16 vCPUs (Intel Xeon)"}, {"method": "r²SCAN+D4, among collinear orders", "program": "our DFT code", "values": {"magnetic order of Gd": "antiferromagnetic"}, "vCPU_hours": 0.39, "longest_run": "Our DFT code, r²SCAN+D4 single point with band energies (10 atoms, 576 k-points, bands at 148 k-points, spin-polarised): 29 s on 16 vCPUs (Intel Xeon)"}, {"method": "r²SCAN+rVV10, among collinear orders", "program": "our DFT code", "values": {"magnetic order of Gd": "antiferromagnetic"}, "vCPU_hours": 0.45, "longest_run": "Our DFT code, r²SCAN+rVV10 single point with band energies (10 atoms, 576 k-points, bands at 148 k-points, spin-polarised): 35 s on 16 vCPUs (Intel Xeon)"}, {"method": "r²SCAN, among collinear orders", "program": "our DFT code", "values": {"magnetic order of Gd": "antiferromagnetic"}, "vCPU_hours": 0.34, "longest_run": "Our DFT code, r²SCAN relaxation (10 atoms, 576 k-points, spin-polarised, 4 steps): 19 s on 16 vCPUs (AMD EPYC)"}, {"method": "r²SCAN, among collinear orders", "program": "VASP 6.6.1", "values": {"magnetic order of Gd": "antiferromagnetic"}}], "hybrid functionals": [{"method": "B3LYP, among a few collinear orders from r²SCAN's search", "program": "our DFT code", "qualified_as": {"magnetic order of Gd": "undecided"}, "values": {"magnetic order of Gd": "antiferromagnetic"}, "vCPU_hours": 11, "longest_run": "Our DFT code, B3LYP relaxation (10 atoms, 108 k-points, spin-polarised, 5 steps): 16 min on 16 vCPUs (Intel Xeon)"}, {"method": "HSE06+D3, among a few collinear orders from r²SCAN's search", "program": "our DFT code", "qualified_as": {"magnetic order of Gd": "undecided"}, "values": {"magnetic order of Gd": "antiferromagnetic"}, "vCPU_hours": 4.8, "longest_run": "Our DFT code, HSE06+D3 relaxation (10 atoms, 108 k-points, spin-polarised, 5 steps): 4.2 min on 16 vCPUs (AMD EPYC)"}, {"method": "HSE06, among a few collinear orders from r²SCAN's search", "program": "our DFT code", "qualified_as": {"magnetic order of Gd": "undecided"}, "values": {"magnetic order of Gd": "antiferromagnetic"}, "vCPU_hours": 6.1, "longest_run": "Our DFT code, HSE06 relaxation (10 atoms, 108 k-points, spin-polarised, 5 steps): 13 min on 16 vCPUs (Intel Xeon)"}, {"method": "HSEsol, among a few collinear orders from r²SCAN's search", "program": "our DFT code", "qualified_as": {"magnetic order of Gd": "undecided"}, "values": {"magnetic order of Gd": "antiferromagnetic"}, "vCPU_hours": 5.8, "longest_run": "Our DFT code, HSEsol relaxation (10 atoms, 108 k-points, spin-polarised, 7 steps): 8.4 min on 16 vCPUs (Intel Xeon)"}, {"method": "PBE0, among a few collinear orders from r²SCAN's search", "program": "our DFT code", "qualified_as": {"magnetic order of Gd": "undecided"}, "values": {"magnetic order of Gd": "antiferromagnetic"}, "vCPU_hours": 6.7, "longest_run": "Our DFT code, PBE0 relaxation (10 atoms, 108 k-points, spin-polarised, 5 steps): 10 min on 16 vCPUs (Intel Xeon)"}, {"method": "r²SCAN0, among a few collinear orders from r²SCAN's search", "program": "our DFT code", "qualified_as": {"magnetic order of Gd": "undecided"}, "values": {"magnetic order of Gd": "antiferromagnetic"}, "vCPU_hours": 6.9, "longest_run": "Our DFT code, r²SCAN0 single point (10 atoms, 108 k-points, spin-polarised): 5.5 min on 16 vCPUs (Intel Xeon)"}, {"method": "r²SCANh, among a few collinear orders from r²SCAN's search", "program": "our DFT code", "qualified_as": {"magnetic order of Gd": "undecided"}, "values": {"magnetic order of Gd": "antiferromagnetic"}, "vCPU_hours": 5.3, "longest_run": "Our DFT code, r²SCANh relaxation (10 atoms, 108 k-points, spin-polarised, 5 steps): 8.1 min on 16 vCPUs (Intel Xeon)"}]}, "without_a_value": [{"methods": ["SCAN in VASP"], "why": "Our set-up doesn't run it."}, {"methods": ["revTPSS in VASP"], "why": "Our set-up doesn't run it."}, {"methods": ["MS2 in VASP"], "why": "Our set-up doesn't run it."}, {"methods": ["OFR2 in VASP"], "why": "Our set-up doesn't run it."}]}